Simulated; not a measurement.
{"formula": "TaCo2", "space_group": "Fd-3m", "property": "cell", "units": {"volume": "Å³ per atom", "a": "Å"}, "notes": ["The measured volume is a single paper's, mostly at room temperature, and other papers' can differ from it by 1 or 2%.", "A calculated cell leaves out zero-point and thermal expansion, unless its method names them.", "The starting structure is a measured one from the Crystallography Open Database, with 6 atoms in the primitive cell.", "Each ground state has the lowest of a few collinear magnetic orders, which needn't be the real crystal's.", "A method without structure_from relaxed the crystal itself. Its time sums all of its runs on this crystal, with any search of magnetic orders. A method with structure_from starts from that ground state, whose runs its time leaves out, and so does one with relaxed_again_from, which then relaxes the crystal by its own method. Runs on elements and free atoms, which many crystals share, are mostly left out too. Machines differ, so like runs' times can differ severalfold. K-points are counted before symmetry."], "measured": [{"quantity": "volume", "value": 12.59, "conditions": "at an unlisted temperature", "source": "Dopovidi Akademii Nauk Ukrains'koi RSR, Seriya A: Fiziko-Tekhnichni ta Matematichni Nauki, page 852, 1971; COD 1525074"}, {"quantity": "a", "value": 6.71, "conditions": "at an unlisted temperature", "source": "Dopovidi Akademii Nauk Ukrains'koi RSR, Seriya A: Fiziko-Tekhnichni ta Matematichni Nauki, page 852, 1971; COD 1525074"}], "calculated": {"learned potentials": [{"method": "MACE-MPA-0 (a learned potential that was trained on PBE), at its own relaxed structure and not DFT's", "program": "UPET 0.3.1; MACE 0.3.16; ASE 3.30", "calculation": "a look by learned potentials", "values": {"volume": 12.75}, "minus_measured": {"volume": 0.16}, "vCPU_hours": 0.49, "longest_run": "The learned potentials MACE-MPA-0, PET-MAD, PET-OMat and PET-OMATPES, relaxation in each (24 atoms): 57 s on 4 vCPUs (AMD EPYC)", "time_is_shared_with": ["PET-OMATPES", "PET-OMat"]}, {"method": "PET-OMat (a learned potential that was trained on PBE), at its own relaxed structure and not DFT's", "program": "UPET 0.3.1; MACE 0.3.16; ASE 3.30", "calculation": "a look by learned potentials", "values": {"volume": 12.63}, "minus_measured": {"volume": 0.04}, "vCPU_hours": 0.49, "longest_run": "The learned potentials MACE-MPA-0, PET-MAD, PET-OMat and PET-OMATPES, relaxation in each (24 atoms): 57 s on 4 vCPUs (AMD EPYC)", "time_is_shared_with": ["PET-OMATPES", "MACE-MPA-0"]}, {"method": "PET-OMATPES (a learned potential that was trained on r²SCAN), at its own relaxed structure and not DFT's", "program": "UPET 0.3.1; MACE 0.3.16; ASE 3.30", "calculation": "a look by learned potentials", "values": {"volume": 12.43}, "minus_measured": {"volume": -0.16}, "vCPU_hours": 0.49, "longest_run": "The learned potentials MACE-MPA-0, PET-MAD, PET-OMat and PET-OMATPES, relaxation in each (24 atoms): 57 s on 4 vCPUs (AMD EPYC)", "time_is_shared_with": ["PET-OMat", "MACE-MPA-0"]}], "the local density approximation": [{"method": "LDA", "program": "our DFT code", "values": {"volume": 11.88, "a": 6.582}, "minus_measured": {"volume": -0.71, "a": -0.128}, "volume_above_measured_percent": -5.6, "magnetic_order": "none", "vCPU_hours": 0.25, "longest_run": "Our DFT code, LDA single point (12 atoms, 216 k-points, spin-polarised, light settings): 47 s on 4 vCPUs (AMD EPYC)"}], "GGAs": [{"method": "AM05", "program": "VASP 6.6.1", "values": {"volume": 12.16, "a": 6.634}, "minus_measured": {"volume": -0.43, "a": -0.076}, "volume_above_measured_percent": -3.4, "magnetic_order": "ferromagnetic, undecided"}, {"method": "BLYP", "program": "our DFT code", "values": {"volume": 13.14, "a": 6.806}, "minus_measured": {"volume": 0.55, "a": 0.096}, "volume_above_measured_percent": 4.4, "magnetic_order": "ferromagnetic", "vCPU_hours": 0.55, "longest_run": "Our DFT code, BLYP single point (12 atoms, 256 k-points, spin-polarised, light settings): 2.2 min on 4 vCPUs (Intel Xeon)"}, {"method": "PBE", "program": "VASP 6.6.1", "values": {"volume": 12.68, "a": 6.726}, "minus_measured": {"volume": 0.09, "a": 0.016}, "volume_above_measured_percent": 0.7, "magnetic_order": "ferromagnetic"}, {"method": "PBE", "program": "our DFT code", "values": {"volume": 12.67, "a": 6.725}, "minus_measured": {"volume": 0.08, "a": 0.015}, "volume_above_measured_percent": 0.7, "magnetic_order": "ferromagnetic", "vCPU_hours": 1.6, "longest_run": "Our DFT code, PBE single point (12 atoms, 216 k-points, spin-polarised, light settings): 2.8 min on 4 vCPUs (Intel Xeon)"}, {"method": "PBEsol", "program": "our DFT code", "values": {"volume": 12.21, "a": 6.643}, "minus_measured": {"volume": -0.38, "a": -0.067}, "volume_above_measured_percent": -3.0, "magnetic_order": "ferromagnetic, undecided", "vCPU_hours": 0.53, "longest_run": "Our DFT code, PBEsol single point (12 atoms, 216 k-points, spin-polarised, light settings): 47 s on 16 vCPUs (AMD EPYC)"}, {"method": "PBEsol", "program": "VASP 6.6.1", "values": {"volume": 12.21, "a": 6.643}, "minus_measured": {"volume": -0.38, "a": -0.067}, "volume_above_measured_percent": -3.0, "magnetic_order": "ferromagnetic"}, {"method": "revPBE", "program": "our DFT code", "values": {"volume": 12.86, "a": 6.758}, "minus_measured": {"volume": 0.27, "a": 0.048}, "volume_above_measured_percent": 2.2, "magnetic_order": "ferromagnetic", "vCPU_hours": 0.47, "longest_run": "Our DFT code, revPBE single point (12 atoms, 256 k-points, spin-polarised, light settings): 93 s on 4 vCPUs (AMD EPYC)"}, {"method": "RPBE", "program": "our DFT code", "values": {"volume": 12.94, "a": 6.771}, "minus_measured": {"volume": 0.35, "a": 0.061}, "volume_above_measured_percent": 2.8, "magnetic_order": "ferromagnetic", "vCPU_hours": 0.57, "longest_run": "Our DFT code, RPBE single point (12 atoms, 256 k-points, spin-polarised, light settings): 3.1 min on 4 vCPUs (Intel Xeon)"}], "GGAs with dispersion forces": [{"method": "BEEF-vdW", "program": "VASP 6.6.1", "values": {"volume": 12.8, "a": 6.748}, "minus_measured": {"volume": 0.21, "a": 0.038}, "volume_above_measured_percent": 1.7, "magnetic_order": "ferromagnetic"}, {"method": "optB86b-vdW", "program": "VASP 6.6.1", "values": {"volume": 12.4, "a": 6.677}, "minus_measured": {"volume": -0.19, "a": -0.033}, "volume_above_measured_percent": -1.5, "magnetic_order": "ferromagnetic"}, {"method": "optB88-vdW", "program": "VASP 6.6.1", "values": {"volume": 12.59, "a": 6.71}, "minus_measured": {"volume": 0.0, "a": 0.0}, "volume_above_measured_percent": 0.0, "magnetic_order": "ferromagnetic"}, {"method": "PBE+D3", "program": "our DFT code", "values": {"volume": 12.33, "a": 6.664}, "minus_measured": {"volume": -0.26, "a": -0.046}, "volume_above_measured_percent": -2.1, "magnetic_order": "ferromagnetic, undecided", "vCPU_hours": 0.91, "longest_run": "Our DFT code, PBE+D3 single point (12 atoms, 216 k-points, spin-polarised, light settings): 2.3 min on 4 vCPUs (Intel Xeon)"}, {"method": "rev-vdW-DF2", "program": "VASP 6.6.1", "values": {"volume": 12.43, "a": 6.681}, "minus_measured": {"volume": -0.16, "a": -0.029}, "volume_above_measured_percent": -1.3, "magnetic_order": "ferromagnetic"}, {"method": "revPBE+D3", "program": "our DFT code", "values": {"volume": 12.21, "a": 6.643}, "minus_measured": {"volume": -0.38, "a": -0.067}, "volume_above_measured_percent": -3.0, "magnetic_order": "ferromagnetic, undecided", "vCPU_hours": 1.1, "longest_run": "Our DFT code, revPBE+D3 single point (12 atoms, 216 k-points, spin-polarised, light settings): 90 s on 4 vCPUs (Intel Xeon)"}, {"method": "rVV10", "program": "VASP 6.6.1", "values": {"volume": 12.89, "a": 6.763}, "minus_measured": {"volume": 0.3, "a": 0.053}, "volume_above_measured_percent": 2.4, "magnetic_order": "ferromagnetic"}, {"method": "vdW-DF-cx", "program": "VASP 6.6.1", "values": {"volume": 12.26, "a": 6.652}, "minus_measured": {"volume": -0.33, "a": -0.058}, "volume_above_measured_percent": -2.6, "magnetic_order": "ferromagnetic"}, {"method": "vdW-DF2", "program": "VASP 6.6.1", "values": {"volume": 13.46, "a": 6.861}, "minus_measured": {"volume": 0.87, "a": 0.151}, "volume_above_measured_percent": 6.9, "magnetic_order": "ferromagnetic, undecided"}, {"method": "vdW-DF3-opt2", "program": "VASP 6.6.1", "values": {"volume": 12.4, "a": 6.676}, "minus_measured": {"volume": -0.19, "a": -0.034}, "volume_above_measured_percent": -1.5, "magnetic_order": "ferromagnetic"}], "meta-GGAs": [{"method": "MS2", "program": "VASP 6.6.1", "notes": ["In our tests on magnetic metals, MS2's runs in VASP on one structure settled in states up to 0.17 eV per atom apart."], "values": {"volume": 12.64}, "minus_measured": {"volume": 0.05}, "volume_above_measured_percent": 0.4, "magnetic_order": "antiferromagnetic"}, {"method": "OFR2", "program": "VASP 6.6.1", "values": {"volume": 12.26, "a": 6.652}, "minus_measured": {"volume": -0.33, "a": -0.058}, "volume_above_measured_percent": -2.6, "magnetic_order": "ferromagnetic"}, {"method": "revTPSS", "program": "VASP 6.6.1", "values": {"volume": 12.2, "a": 6.641}, "minus_measured": {"volume": -0.39, "a": -0.069}, "volume_above_measured_percent": -3.1, "magnetic_order": "ferromagnetic"}, {"method": "r²SCAN", "program": "our DFT code", "values": {"volume": 12.84, "a": 6.754}, "minus_measured": {"volume": 0.25, "a": 0.044}, "volume_above_measured_percent": 2.0, "magnetic_order": "ferromagnetic", "vCPU_hours": 0.59, "longest_run": "Our DFT code, r²SCAN single point (12 atoms, 216 k-points, spin-polarised, light settings): 59 s on 4 vCPUs (Intel Xeon)"}, {"method": "r²SCAN", "program": "VASP 6.6.1", "values": {"volume": 12.82, "a": 6.75}, "minus_measured": {"volume": 0.23, "a": 0.04}, "volume_above_measured_percent": 1.8, "magnetic_order": "ferromagnetic"}, {"method": "r²SCAN+D3", "program": "our DFT code", "values": {"volume": 12.67, "a": 6.724}, "minus_measured": {"volume": 0.08, "a": 0.014}, "volume_above_measured_percent": 0.6, "magnetic_order": "ferromagnetic", "vCPU_hours": 0.64, "longest_run": "Our DFT code, r²SCAN+D3 single point (12 atoms, 216 k-points, spin-polarised, light settings): 97 s on 4 vCPUs (AMD EPYC)"}, {"method": "r²SCAN+D4", "program": "our DFT code", "values": {"volume": 12.76, "a": 6.741}, "minus_measured": {"volume": 0.17, "a": 0.031}, "volume_above_measured_percent": 1.4, "magnetic_order": "ferromagnetic", "vCPU_hours": 0.6, "longest_run": "Our DFT code, r²SCAN+D4 single point (12 atoms, 256 k-points, spin-polarised, light settings): 49 s on 4 vCPUs (AMD EPYC)"}, {"method": "r²SCAN+rVV10", "program": "our DFT code", "values": {"volume": 12.72, "a": 6.733}, "minus_measured": {"volume": 0.13, "a": 0.023}, "volume_above_measured_percent": 1.0, "magnetic_order": "ferromagnetic", "vCPU_hours": 0.53, "longest_run": "Our DFT code, r²SCAN+rVV10 single point (12 atoms, 216 k-points, spin-polarised, light settings): 43 s on 4 vCPUs (Intel Xeon)"}, {"method": "r²SCAN-L", "program": "VASP 6.6.1", "values": {"volume": 12.69, "a": 6.728}, "minus_measured": {"volume": 0.1, "a": 0.018}, "volume_above_measured_percent": 0.8, "magnetic_order": "ferromagnetic"}], "hybrid functionals": [{"method": "B3LYP", "program": "our DFT code", "values": {"volume": 13.88}, "minus_measured": {"volume": 1.29}, "volume_above_measured_percent": 10.3, "magnetic_order": "antiferromagnetic", "vCPU_hours": 12, "longest_run": "Our DFT code, B3LYP relaxation (6 atoms, 6×6×6 k-mesh, spin-polarised, 7 steps): 11 min on 16 vCPUs (AMD EPYC)"}, {"method": "HSE06", "program": "our DFT code", "values": {"volume": 13.6}, "minus_measured": {"volume": 1.01}, "volume_above_measured_percent": 8.0, "magnetic_order": "antiferromagnetic", "vCPU_hours": 7.8, "longest_run": "Our DFT code, HSE06 relaxation (6 atoms, 6×6×6 k-mesh, spin-polarised, 5 steps): 9.5 min on 16 vCPUs (AMD EPYC)"}, {"method": "HSE06+D3", "program": "our DFT code", "values": {"volume": 13.0}, "minus_measured": {"volume": 0.41}, "volume_above_measured_percent": 3.3, "magnetic_order": "antiferromagnetic", "vCPU_hours": 6.7, "longest_run": "Our DFT code, HSE06+D3 relaxation (6 atoms, 6×6×6 k-mesh, spin-polarised, 5 steps): 8.4 min on 16 vCPUs (AMD EPYC)"}, {"method": "HSEsol", "program": "our DFT code", "values": {"volume": 13.11}, "minus_measured": {"volume": 0.52}, "volume_above_measured_percent": 4.1, "magnetic_order": "antiferromagnetic", "vCPU_hours": 9.5, "longest_run": "Our DFT code, HSEsol relaxation (6 atoms, 6×6×6 k-mesh, spin-polarised, 5 steps): 16 min on 16 vCPUs (AMD EPYC)"}, {"method": "PBE0", "program": "our DFT code", "values": {"volume": 13.6}, "minus_measured": {"volume": 1.01}, "volume_above_measured_percent": 8.0, "magnetic_order": "antiferromagnetic", "vCPU_hours": 12, "longest_run": "Our DFT code, PBE0 relaxation (6 atoms, 6×6×6 k-mesh, spin-polarised, 7 steps): 15 min on 16 vCPUs (AMD EPYC)"}, {"method": "r²SCAN0", "program": "our DFT code", "values": {"volume": 13.74}, "minus_measured": {"volume": 1.15}, "volume_above_measured_percent": 9.1, "magnetic_order": "antiferromagnetic", "vCPU_hours": 12, "longest_run": "Our DFT code, r²SCAN0 relaxation (6 atoms, 6×6×6 k-mesh, spin-polarised, 9 steps): 16 min on 16 vCPUs (AMD EPYC)"}, {"method": "r²SCANh", "program": "our DFT code", "values": {"volume": 12.95, "a": 6.774}, "minus_measured": {"volume": 0.36, "a": 0.064}, "volume_above_measured_percent": 2.9, "magnetic_order": "ferromagnetic, undecided", "vCPU_hours": 4.6, "longest_run": "Our DFT code, r²SCANh relaxation (6 atoms, 6×6×6 k-mesh, spin-polarised, 5 steps): 5.7 min on 16 vCPUs (AMD EPYC)"}]}, "without_a_value": [{"methods": ["LAK in VASP", "r²SCAN in ABINIT"], "why": "It gave no result. The electrons did not reach self-consistency."}, {"methods": ["PBE+U in our DFT code"], "why": "Our set-up doesn't run it: PBE+U's Hubbard U and elements' energies were fitted to oxides, and don't hold in an alloy."}, {"methods": ["SCAN in VASP"], "why": "Our set-up doesn't run it."}], "notes_on_the_results": {"notes_on_several_methods": [{"methods": ["MS2", "B3LYP", "HSE06", "HSE06+D3", "HSEsol", "PBE0", "r²SCAN0"], "note": "Its relaxed structure has space group I4_1/amd."}]}}